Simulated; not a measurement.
{"formula": "KEuPSe4", "space_group": "P2_1/m", "property": "cell", "units": {"volume": "Å³ per atom", "a": "Å", "b": "Å", "c": "Å", "β": "degrees"}, "notes": ["The measured volume is a single paper's, mostly at room temperature, and other papers' can differ from it by 1 or 2%.", "A calculated cell leaves out zero-point and thermal expansion, unless its method names them.", "The starting structure is a measured one from the Crystallography Open Database, with 14 atoms in the primitive cell.", "Each ground state has the lowest of a few collinear magnetic orders, which needn't be the real crystal's.", "The measured cell has been carried to the calculated one's setting, which needn't be its paper's.", "A method without structure_from relaxed the crystal itself. Its time sums all of its runs on this crystal, with any search of magnetic orders. A method with structure_from starts from that ground state, whose runs its time leaves out, and so does one with relaxed_again_from, which then relaxes the crystal by its own method. Runs on elements and free atoms, which many crystals share, are mostly left out too. Machines differ, so like runs' times can differ severalfold. K-points are counted before symmetry."], "notes_on_several_methods": [{"methods": ["LDA", "AM05", "PBE", "PBEsol", "BEEF-vdW", "optB86b-vdW", "optB88-vdW", "PBE+D3", "rev-vdW-DF2", "revPBE+D3", "rVV10", "vdW-DF-cx", "vdW-DF2", "vdW-DF3-opt2", "r²SCAN in VASP 6.6.1", "r²SCAN in ABINIT 10.8.3", "r²SCAN+D3", "r²SCAN+D4"], "note": "The ground state's runs didn't search the filling of the open d or f shell, so a state of lower energy, perhaps with a gap, may have been missed."}, {"methods": ["r²SCAN", "r²SCAN+D3", "r²SCAN+D4", "r²SCAN+rVV10"], "note": "r²SCAN can make the volume of a compound of divalent Eu 5% too small. It also binds trivalent Eu too weakly, by about 0.6 eV for each Eu atom beyond its usual error, in our test against measurement."}], "measured": [{"quantity": "volume", "value": 29.3, "conditions": "at 173 K", "source": "Aitken et al., Inorganic Chemistry, 2000; COD 4320829"}, {"quantity": "a", "value": 6.847, "conditions": "at 173 K", "source": "Aitken et al., Inorganic Chemistry, 2000; COD 4320829"}, {"quantity": "b", "value": 6.952, "conditions": "at 173 K", "source": "Aitken et al., Inorganic Chemistry, 2000; COD 4320829"}, {"quantity": "c", "value": 9.044, "conditions": "at 173 K", "source": "Aitken et al., Inorganic Chemistry, 2000; COD 4320829"}, {"quantity": "β", "value": 107.68, "conditions": "at 173 K", "source": "Aitken et al., Inorganic Chemistry, 2000; COD 4320829"}], "calculated": {"the local density approximation": [{"method": "LDA", "program": "our DFT code", "values": {"volume": 26.33, "a": 6.567, "b": 6.715, "c": 8.793, "β": 108.11}, "minus_measured": {"volume": -2.97, "a": -0.28, "b": -0.237, "c": -0.251, "β": 0.43}, "volume_above_measured_percent": -10.1, "magnetic_order": "antiferromagnetic, undecided", "vCPU_hours": 2.6, "longest_run": "Our DFT code, LDA single point with band energies (28 atoms, 120 k-points, bands at 110 k-points, spin-polarised): 2.4 min on 16 vCPUs (AMD EPYC)"}], "GGAs": [{"method": "AM05", "program": "VASP 6.6.1", "values": {"volume": 29.3, "a": 6.794, "b": 6.871, "c": 9.22, "β": 107.66}, "minus_measured": {"volume": 0.0, "a": -0.053, "b": -0.081, "c": 0.176, "β": -0.02}, "volume_above_measured_percent": 0.0, "magnetic_order": "ferromagnetic, undecided"}, {"method": "BLYP", "program": "our DFT code", "values": {"volume": 33.42, "a": 7.195, "b": 7.181, "c": 9.428, "β": 106.14}, "minus_measured": {"volume": 4.12, "a": 0.348, "b": 0.229, "c": 0.384, "β": -1.54}, "volume_above_measured_percent": 14.1, "magnetic_order": "antiferromagnetic", "vCPU_hours": 3.9, "longest_run": "Our DFT code, BLYP single point with band energies (28 atoms, 96 k-points, bands at 137 k-points, spin-polarised): 3.2 min on 16 vCPUs (AMD EPYC)"}, {"method": "PBE", "program": "VASP 6.6.1", "values": {"volume": 30.52, "a": 6.94, "b": 6.974, "c": 9.247, "β": 107.29}, "minus_measured": {"volume": 1.22, "a": 0.093, "b": 0.022, "c": 0.203, "β": -0.39}, "volume_above_measured_percent": 4.2, "magnetic_order": "antiferromagnetic, undecided"}, {"method": "PBE", "program": "our DFT code", "values": {"volume": 30.59, "a": 6.936, "b": 6.981, "c": 9.265, "β": 107.3}, "minus_measured": {"volume": 1.29, "a": 0.089, "b": 0.029, "c": 0.221, "β": -0.38}, "volume_above_measured_percent": 4.4, "magnetic_order": "antiferromagnetic, undecided", "vCPU_hours": 4.5, "longest_run": "Our DFT code, PBE single point with band energies (28 atoms, 112 k-points, bands at 14 k-points, spin-polarised): 2.7 min on 16 vCPUs (Intel Xeon)", "notes_on_the_results": {"notes": ["Band gap (PBE): 0.07 eV, direct. That is in the zone of the magnetic cell, which is twice as large as the crystal's primitive cell and folds its bands. But PBE puts europium's filled 4f states too high, so the real gap may be much wider."]}}, {"method": "PBEsol", "program": "our DFT code", "notes": ["PBEsol puts Eu's filled 4f levels too high, which narrows the gap of a compound of divalent Eu or closes it, and its volume can be 10% too small."], "values": {"volume": 28.1, "a": 6.695, "b": 6.817, "c": 9.066, "β": 108.05}, "minus_measured": {"volume": -1.2, "a": -0.152, "b": -0.135, "c": 0.022, "β": 0.37}, "volume_above_measured_percent": -4.1, "magnetic_order": "antiferromagnetic, undecided", "vCPU_hours": 2.8, "longest_run": "Our DFT code, PBEsol single point with band energies (28 atoms, 120 k-points, bands at 120 k-points, spin-polarised): 2.0 min on 16 vCPUs (AMD EPYC)"}, {"method": "PBEsol", "program": "VASP 6.6.1", "values": {"volume": 28.18, "a": 6.685, "b": 6.816, "c": 9.107, "β": 108.08}, "minus_measured": {"volume": -1.12, "a": -0.162, "b": -0.136, "c": 0.063, "β": 0.4}, "volume_above_measured_percent": -3.8, "magnetic_order": "ferromagnetic, undecided"}, {"method": "revPBE", "program": "our DFT code", "values": {"volume": 32.85, "a": 7.087, "b": 7.12, "c": 9.548, "β": 107.3}, "minus_measured": {"volume": 3.55, "a": 0.24, "b": 0.168, "c": 0.504, "β": -0.38}, "volume_above_measured_percent": 12.1, "magnetic_order": "antiferromagnetic, undecided", "vCPU_hours": 6.1, "longest_run": "Our DFT code, revPBE single point with band energies (28 atoms, 120 k-points, bands at 128 k-points, spin-polarised): 6.2 min on 16 vCPUs (AMD EPYC)"}, {"method": "RPBE", "program": "our DFT code", "values": {"volume": 33.37, "a": 7.129, "b": 7.165, "c": 9.564, "β": 106.98}, "minus_measured": {"volume": 4.07, "a": 0.282, "b": 0.213, "c": 0.52, "β": -0.7}, "volume_above_measured_percent": 13.9, "magnetic_order": "antiferromagnetic, undecided", "vCPU_hours": 4.0, "longest_run": "Our DFT code, RPBE single point with band energies (28 atoms, 96 k-points, bands at 128 k-points, spin-polarised): 3.2 min on 16 vCPUs (AMD EPYC)"}], "GGAs with dispersion forces": [{"method": "BEEF-vdW", "program": "VASP 6.6.1", "values": {"volume": 31.4, "a": 7.043, "b": 7.084, "c": 9.22, "β": 107.11}, "minus_measured": {"volume": 2.1, "a": 0.196, "b": 0.132, "c": 0.176, "β": -0.57}, "volume_above_measured_percent": 7.2, "magnetic_order": "ferromagnetic, undecided"}, {"method": "optB86b-vdW", "program": "VASP 6.6.1", "values": {"volume": 28.7, "a": 6.798, "b": 6.898, "c": 9.011, "β": 108.02}, "minus_measured": {"volume": -0.6, "a": -0.049, "b": -0.054, "c": -0.033, "β": 0.34}, "volume_above_measured_percent": -2.0, "magnetic_order": "ferromagnetic, undecided"}, {"method": "optB88-vdW", "program": "VASP 6.6.1", "values": {"volume": 28.89, "a": 6.864, "b": 6.919, "c": 8.941, "β": 107.77}, "minus_measured": {"volume": -0.41, "a": 0.017, "b": -0.033, "c": -0.103, "β": 0.09}, "volume_above_measured_percent": -1.4, "magnetic_order": "ferromagnetic, undecided"}, {"method": "PBE+D3", "program": "our DFT code", "values": {"volume": 27.85, "a": 6.706, "b": 6.839, "c": 8.957, "β": 108.38}, "minus_measured": {"volume": -1.45, "a": -0.141, "b": -0.113, "c": -0.087, "β": 0.7}, "volume_above_measured_percent": -4.9, "magnetic_order": "antiferromagnetic, undecided", "vCPU_hours": 3.3, "longest_run": "Our DFT code, PBE+D3 single point with band energies (28 atoms, 120 k-points, bands at 120 k-points, spin-polarised): 4.1 min on 16 vCPUs (Intel Xeon)"}, {"method": "rev-vdW-DF2", "program": "VASP 6.6.1", "values": {"volume": 28.4, "a": 6.79, "b": 6.877, "c": 8.947, "β": 107.88}, "minus_measured": {"volume": -0.9, "a": -0.057, "b": -0.075, "c": -0.097, "β": 0.2}, "volume_above_measured_percent": -3.1, "magnetic_order": "ferromagnetic, undecided"}, {"method": "revPBE+D3", "program": "our DFT code", "values": {"volume": 27.37, "a": 6.634, "b": 6.817, "c": 8.96, "β": 108.97}, "minus_measured": {"volume": -1.93, "a": -0.213, "b": -0.135, "c": -0.084, "β": 1.29}, "volume_above_measured_percent": -6.6, "magnetic_order": "antiferromagnetic, undecided", "vCPU_hours": 3.1, "longest_run": "Our DFT code, revPBE+D3 single point with band energies (28 atoms, 120 k-points, bands at 120 k-points, spin-polarised): 5.2 min on 16 vCPUs (AMD EPYC)"}, {"method": "rVV10", "program": "VASP 6.6.1", "values": {"volume": 29.22, "a": 6.9, "b": 6.944, "c": 8.967, "β": 107.79}, "minus_measured": {"volume": -0.08, "a": 0.053, "b": -0.008, "c": -0.077, "β": 0.11}, "volume_above_measured_percent": -0.3, "magnetic_order": "ferromagnetic, undecided"}, {"method": "vdW-DF-cx", "program": "VASP 6.6.1", "values": {"volume": 28.1, "a": 6.69, "b": 6.851, "c": 9.05, "β": 108.46}, "minus_measured": {"volume": -1.2, "a": -0.157, "b": -0.101, "c": 0.006, "β": 0.78}, "volume_above_measured_percent": -4.1, "magnetic_order": "ferromagnetic, undecided"}, {"method": "vdW-DF2", "program": "VASP 6.6.1", "values": {"volume": 31.81, "a": 7.166, "b": 7.136, "c": 9.108, "β": 107.02}, "minus_measured": {"volume": 2.51, "a": 0.319, "b": 0.184, "c": 0.064, "β": -0.66}, "volume_above_measured_percent": 8.6, "magnetic_order": "antiferromagnetic, undecided"}, {"method": "vdW-DF3-opt2", "program": "VASP 6.6.1", "values": {"volume": 28.12, "a": 6.77, "b": 6.859, "c": 8.911, "β": 107.96}, "minus_measured": {"volume": -1.18, "a": -0.077, "b": -0.093, "c": -0.133, "β": 0.28}, "volume_above_measured_percent": -4.0, "magnetic_order": "ferromagnetic, undecided"}], "meta-GGAs": [{"method": "LAK", "program": "VASP 6.6.1", "values": {"volume": 30.23, "a": 7.02, "b": 7.038, "c": 8.95, "β": 106.83}, "minus_measured": {"volume": 0.93, "a": 0.173, "b": 0.086, "c": -0.094, "β": -0.85}, "volume_above_measured_percent": 3.2, "magnetic_order": "ferromagnetic, undecided"}, {"method": "r²SCAN", "program": "our DFT code", "values": {"volume": 29.63, "a": 6.891, "b": 6.961, "c": 9.059, "β": 107.33}, "minus_measured": {"volume": 0.33, "a": 0.044, "b": 0.009, "c": 0.015, "β": -0.35}, "volume_above_measured_percent": 1.1, "magnetic_order": "ferromagnetic, undecided", "vCPU_hours": 1.8, "longest_run": "Our DFT code, r²SCAN single point (14 atoms, 128 k-points, spin-polarised): 37 s on 16 vCPUs (Intel Xeon)"}, {"method": "r²SCAN", "program": "VASP 6.6.1", "values": {"volume": 29.54, "a": 6.876, "b": 6.961, "c": 9.06, "β": 107.5}, "minus_measured": {"volume": 0.24, "a": 0.029, "b": 0.009, "c": 0.016, "β": -0.18}, "volume_above_measured_percent": 0.8, "magnetic_order": "ferromagnetic, undecided"}, {"method": "r²SCAN", "program": "ABINIT 10.8.3", "values": {"volume": 29.54, "a": 6.872, "b": 6.95, "c": 9.075, "β": 107.41}, "minus_measured": {"volume": 0.24, "a": 0.025, "b": -0.002, "c": 0.031, "β": -0.27}, "volume_above_measured_percent": 0.8, "magnetic_order": "ferromagnetic, undecided"}, {"method": "r²SCAN+D3", "program": "our DFT code", "values": {"volume": 28.4, "a": 6.802, "b": 6.901, "c": 8.896, "β": 107.75}, "minus_measured": {"volume": -0.9, "a": -0.045, "b": -0.051, "c": -0.148, "β": 0.07}, "volume_above_measured_percent": -3.0, "magnetic_order": "ferromagnetic, undecided", "vCPU_hours": 4.7, "longest_run": "Our DFT code, r²SCAN+D3 single point (28 atoms, 120 k-points, spin-polarised): 3.6 min on 16 vCPUs (Intel Xeon)"}, {"method": "r²SCAN+D4", "program": "our DFT code", "values": {"volume": 28.86, "a": 6.834, "b": 6.925, "c": 8.956, "β": 107.6}, "minus_measured": {"volume": -0.44, "a": -0.013, "b": -0.027, "c": -0.088, "β": -0.08}, "volume_above_measured_percent": -1.5, "magnetic_order": "ferromagnetic, undecided", "vCPU_hours": 3.6, "longest_run": "Our DFT code, r²SCAN+D4 single point (28 atoms, 120 k-points, spin-polarised): 93 s on 16 vCPUs (AMD EPYC)"}, {"method": "r²SCAN+rVV10", "program": "our DFT code", "values": {"volume": 28.44, "a": 6.797, "b": 6.902, "c": 8.912, "β": 107.77}, "minus_measured": {"volume": -0.86, "a": -0.05, "b": -0.05, "c": -0.132, "β": 0.09}, "volume_above_measured_percent": -2.9, "magnetic_order": "antiferromagnetic, undecided", "vCPU_hours": 5.0, "longest_run": "Our DFT code, r²SCAN+rVV10 single point with band energies (28 atoms, 120 k-points, bands at 125 k-points, spin-polarised): 4.3 min on 16 vCPUs (AMD EPYC)", "notes_on_the_results": {"notes": ["Band gap (r²SCAN+rVV10): 0.16 eV, direct. That is in the zone of the magnetic cell, which is twice as large as the crystal's primitive cell and folds its bands. But r²SCAN puts europium's filled 4f states too high, so the real gap may be much wider."]}}], "hybrid functionals": [{"method": "B3LYP", "program": "our DFT code", "values": {"volume": 33.16, "a": 7.17, "b": 7.223, "c": 9.329, "β": 106.04}, "minus_measured": {"volume": 3.86, "a": 0.323, "b": 0.271, "c": 0.285, "β": -1.64}, "volume_above_measured_percent": 13.2, "magnetic_order": "ferromagnetic, undecided", "vCPU_hours": 8.5, "longest_run": "Our DFT code, B3LYP single point (28 atoms, 4 k-points, spin-polarised): 5.0 min on 32 vCPUs (AMD EPYC)"}, {"method": "HSE06", "program": "our DFT code", "values": {"volume": 31.03, "a": 6.972, "b": 7.073, "c": 9.213, "β": 107.03}, "minus_measured": {"volume": 1.73, "a": 0.125, "b": 0.121, "c": 0.169, "β": -0.65}, "volume_above_measured_percent": 5.9, "magnetic_order": "ferromagnetic, undecided", "vCPU_hours": 6.7, "longest_run": "Our DFT code, HSE06 relaxation (14 atoms, 8 k-points, spin-polarised, 6 steps): 3.5 min on 16 vCPUs (Intel Xeon)"}, {"method": "HSE06+D3", "program": "our DFT code", "values": {"volume": 27.51, "a": 6.731, "b": 6.897, "c": 8.727, "β": 108.09}, "minus_measured": {"volume": -1.79, "a": -0.116, "b": -0.055, "c": -0.317, "β": 0.41}, "volume_above_measured_percent": -6.1, "magnetic_order": "antiferromagnetic, undecided", "vCPU_hours": 8.9, "longest_run": "Our DFT code, HSE06+D3 single point (28 atoms, 3 k-points, spin-polarised): 4.7 min on 16 vCPUs (AMD EPYC)"}, {"method": "HSEsol", "program": "our DFT code", "values": {"volume": 29.23, "a": 6.838, "b": 6.962, "c": 8.997, "β": 107.19}, "minus_measured": {"volume": -0.07, "a": -0.009, "b": 0.01, "c": -0.047, "β": -0.49}, "volume_above_measured_percent": -0.2, "magnetic_order": "ferromagnetic, undecided", "vCPU_hours": 23, "longest_run": "Our DFT code, HSEsol relaxation (14 atoms, 8 k-points, spin-polarised, 5 steps): 14 min on 16 vCPUs (Intel Xeon)"}, {"method": "PBE0", "program": "our DFT code", "values": {"volume": 30.97, "a": 6.966, "b": 7.069, "c": 9.215, "β": 107.13}, "minus_measured": {"volume": 1.67, "a": 0.119, "b": 0.117, "c": 0.171, "β": -0.55}, "volume_above_measured_percent": 5.7, "magnetic_order": "ferromagnetic, undecided", "vCPU_hours": 8.1, "longest_run": "Our DFT code, PBE0 single point (28 atoms, 4 k-points, spin-polarised): 4.7 min on 32 vCPUs (AMD EPYC)"}, {"method": "r²SCAN0", "program": "our DFT code", "values": {"volume": 30.09, "a": 6.927, "b": 7.045, "c": 9.034, "β": 107.19}, "minus_measured": {"volume": 0.79, "a": 0.08, "b": 0.093, "c": -0.01, "β": -0.49}, "volume_above_measured_percent": 2.7, "magnetic_order": "ferromagnetic, undecided", "vCPU_hours": 13, "longest_run": "Our DFT code, r²SCAN0 relaxation (28 atoms, 4 k-points, spin-polarised, 5 steps): 11 min on 32 vCPUs (Intel Xeon)"}, {"method": "r²SCANh", "program": "our DFT code", "values": {"volume": 29.99, "a": 6.905, "b": 7.051, "c": 9.03, "β": 107.25}, "minus_measured": {"volume": 0.69, "a": 0.058, "b": 0.099, "c": -0.014, "β": -0.43}, "volume_above_measured_percent": 2.4, "magnetic_order": "ferromagnetic, undecided", "vCPU_hours": 9.9, "longest_run": "Our DFT code, r²SCANh single point (28 atoms, 4 k-points, spin-polarised): 6.3 min on 32 vCPUs (Intel Xeon)"}]}, "without_a_value": [{"methods": ["SCAN in VASP"], "why": "Our set-up doesn't run it."}, {"methods": ["revTPSS in VASP"], "why": "Our set-up doesn't run it."}, {"methods": ["MS2 in VASP"], "why": "Our set-up doesn't run it."}, {"methods": ["r²SCAN-L in VASP"], "why": "Our set-up doesn't run it."}, {"methods": ["OFR2 in VASP"], "why": "Our set-up doesn't run it."}]}